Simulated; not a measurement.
{"formula": "Nb2SnC", "space_group": "P6_3/mmc", "property": "sound and Debye temperature", "units": {"Debye temperature": "K"}, "notes": ["The starting structure is a calculated one from the Materials Project, with 8 atoms in the primitive cell.", "A method without structure_from relaxed the crystal itself. Its time sums all of its runs on this crystal, with any search of magnetic orders. A method with structure_from starts from that ground state, whose runs its time leaves out, and so does one with relaxed_again_from, which then relaxes the crystal by its own method. Runs on elements and free atoms, which many crystals share, are mostly left out too. Machines differ, so like runs' times can differ severalfold. K-points are counted before symmetry."], "notes_on_several_methods": [{"methods": ["B3LYP, from the polycrystal's moduli", "PBE0, from the polycrystal's moduli", "r²SCAN0, from the polycrystal's moduli", "r²SCANh, from the polycrystal's moduli"], "note": "With unscreened exchange a metal's shear constants may be further off."}, {"methods": "all", "note": "Those differ slightly, which adds to the error of any difference between the runs, and can by itself fail a check."}], "measured": [{"quantity": "Debye temperature", "value": 380, "source": "quoted by Hadi et al., RSC Advances, 2020"}], "calculated": {"hybrid functionals": [{"method": "B3LYP, from the polycrystal's moduli", "program": "dft", "structure_from": "B3LYP", "calculation": "small strains in a hybrid", "notes": ["The DFT code strained the relaxed crystal in B3LYP. Its stresses are corrected for a coarse k-mesh by runs of r²SCAN."], "values": {"Debye temperature": 421}, "minus_measured": {"Debye temperature": 41}, "vCPU_hours": 5.0, "longest_run": "B3LYP relaxation in a fixed cell for the elastic constants (8 atoms, 128 k-points, 5 steps): 3.8 min on 16 vCPUs (AMD EPYC)", "notes_on_the_results": {"notes": ["With 243 k-points on the coarse mesh in place of 128, the bulk and shear moduli are 162 and 78.1 GPa, and single strains' stiffnesses move by up to 17%."]}}, {"method": "HSE06+D3, from the polycrystal's moduli", "program": "dft", "structure_from": "HSE06+D3", "calculation": "small strains in HSE06", "notes": ["The DFT code strained the relaxed crystal in HSE06+D3. Its stresses are corrected for a coarse k-mesh by runs of r²SCAN+rVV10."], "values": {"Debye temperature": 470}, "minus_measured": {"Debye temperature": 90}, "vCPU_hours": 4.6, "longest_run": "HSE06+D3 relaxation in a fixed cell for the elastic constants (8 atoms, 128 k-points, 5 steps): 4.2 min on 16 vCPUs (Intel Xeon)", "notes_on_the_results": {"notes": ["With 243 k-points on the coarse mesh in place of 128, the bulk and shear moduli are 205 and 107 GPa, and single strains' stiffnesses move by up to 2%."]}}, {"method": "HSE06, from the polycrystal's moduli", "program": "dft", "structure_from": "HSE06", "calculation": "small strains in HSE06", "notes": ["The DFT code strained the relaxed crystal in HSE06. Its stresses are corrected for a coarse k-mesh by runs of r²SCAN."], "values": {"Debye temperature": 444}, "minus_measured": {"Debye temperature": 64}, "vCPU_hours": 4.8, "longest_run": "HSE06 relaxation in a fixed cell for the elastic constants (8 atoms, 128 k-points, 5 steps): 5.2 min on 16 vCPUs (Intel Xeon)", "notes_on_the_results": {"notes": ["With 243 k-points on the coarse mesh in place of 128, the bulk and shear moduli are 182 and 93.9 GPa, and single strains' stiffnesses move by up to 2%."]}}, {"method": "HSEsol, from the polycrystal's moduli", "program": "dft", "structure_from": "HSEsol", "calculation": "small strains in a hybrid", "notes": ["The DFT code strained the relaxed crystal in HSEsol. Its stresses are corrected for a coarse k-mesh by runs of r²SCAN."], "values": {"Debye temperature": 455}, "minus_measured": {"Debye temperature": 75}, "vCPU_hours": 5.0, "longest_run": "HSEsol relaxation in a fixed cell for the elastic constants (8 atoms, 128 k-points, 5 steps): 5.0 min on 16 vCPUs (Intel Xeon)", "notes_on_the_results": {"notes": ["With 243 k-points on the coarse mesh in place of 128, the bulk and shear moduli are 193 and 99.0 GPa, and single strains' stiffnesses move by up to 1%."]}}, {"method": "PBE0, from the polycrystal's moduli", "program": "dft", "structure_from": "PBE0", "calculation": "small strains in a hybrid", "notes": ["The DFT code strained the relaxed crystal in PBE0. Its stresses are corrected for a coarse k-mesh by runs of r²SCAN."], "values": {"Debye temperature": 462}, "minus_measured": {"Debye temperature": 82}, "vCPU_hours": 6.1, "longest_run": "PBE0 relaxation in a fixed cell for the elastic constants (8 atoms, 128 k-points, 5 steps): 3.8 min on 16 vCPUs (Intel Xeon)", "notes_on_the_results": {"notes": ["With 243 k-points on the coarse mesh in place of 128, the bulk and shear moduli are 185 and 94.8 GPa, and single strains' stiffnesses move by up to 24%."]}}, {"method": "r²SCAN0, from the polycrystal's moduli", "program": "dft", "structure_from": "r²SCAN0", "calculation": "small strains in a hybrid", "notes": ["The DFT code strained the relaxed crystal in r²SCAN0. Its stresses are corrected for a coarse k-mesh by runs of r²SCAN."], "values": {"Debye temperature": 463}, "minus_measured": {"Debye temperature": 83}, "vCPU_hours": 6.8, "longest_run": "r²SCAN0 relaxation in a fixed cell for the elastic constants (8 atoms, 128 k-points, 5 steps): 6.9 min on 16 vCPUs (AMD EPYC)", "notes_on_the_results": {"notes": ["With 243 k-points on the coarse mesh in place of 128, the bulk and shear moduli are 190 and 93.8 GPa, and single strains' stiffnesses move by up to 27%."]}}, {"method": "r²SCANh, from the polycrystal's moduli", "program": "dft", "structure_from": "r²SCANh", "calculation": "small strains in a hybrid", "notes": ["The DFT code strained the relaxed crystal in r²SCANh. Its stresses are corrected for a coarse k-mesh by runs of r²SCAN."], "values": {"Debye temperature": 439}, "minus_measured": {"Debye temperature": 59}, "vCPU_hours": 5.0, "longest_run": "r²SCANh single point for the elastic constants (8 atoms, 243 k-points): 3.9 min on 16 vCPUs (Intel Xeon)", "notes_on_the_results": {"notes": ["With 243 k-points on the coarse mesh in place of 128, the bulk and shear moduli are 180 and 90.4 GPa, and single strains' stiffnesses move by up to 4%."]}}]}}